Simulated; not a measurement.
{"formula": "HgIn2Se4", "space_group": "I-4", "property": "cell", "units": {"volume": "Å³ per atom", "a": "Å", "c": "Å"}, "notes": ["The measured volume is a single paper's, mostly at room temperature, and other papers' can differ from it by 1 or 2%.", "A calculated cell leaves out zero-point and thermal expansion, unless its method names them.", "The starting structure is a measured one from the Crystallography Open Database, with 7 atoms in the primitive cell.", "A method without structure_from relaxed the crystal itself. Its time sums all of its runs on this crystal, with any search of magnetic orders. A method with structure_from starts from that ground state, whose runs its time leaves out, and so does one with relaxed_again_from, which then relaxes the crystal by its own method. Runs on elements and free atoms, which many crystals share, are mostly left out too. Machines differ, so like runs' times can differ severalfold. K-points are counted before symmetry."], "measured": [{"quantity": "volume", "value": 28.0, "conditions": "at an unlisted temperature", "source": "Hahn et al., Zeitschrift für anorganische und allgemeine Chemie 279, 241, 1955; COD 1537377"}, {"quantity": "a", "value": 5.764, "conditions": "at an unlisted temperature", "source": "Hahn et al., Zeitschrift für anorganische und allgemeine Chemie 279, 241, 1955; COD 1537377"}, {"quantity": "c", "value": 11.8, "conditions": "at an unlisted temperature", "source": "Hahn et al., Zeitschrift für anorganische und allgemeine Chemie 279, 241, 1955; COD 1537377"}], "calculated": {"the local density approximation": [{"method": "LDA", "program": "our DFT code", "values": {"volume": 27.02, "a": 5.757, "c": 11.413}, "minus_measured": {"volume": -0.98, "a": -0.007, "c": -0.387}, "volume_above_measured_percent": -3.5, "vCPU_hours": 0.088, "longest_run": "Our DFT code, LDA single point with band energies (7 atoms, 128 k-points, bands at 97 k-points): 25 s on 4 vCPUs (Intel Xeon)"}], "GGAs": [{"method": "AM05", "program": "VASP 6.6.1", "values": {"volume": 29.11, "a": 5.917, "c": 11.641}, "minus_measured": {"volume": 1.11, "a": 0.153, "c": -0.159}, "volume_above_measured_percent": 4.0}, {"method": "BLYP", "program": "our DFT code", "values": {"volume": 33.22, "a": 6.198, "c": 12.109}, "minus_measured": {"volume": 5.22, "a": 0.434, "c": 0.309}, "volume_above_measured_percent": 18.6, "vCPU_hours": 0.1, "longest_run": "Our DFT code, BLYP single point with band energies (7 atoms, 5×5×5 k-mesh, bands at 3 k-points): 21 s on 4 vCPUs (Intel Xeon)"}, {"method": "PBE", "program": "VASP 6.6.1", "values": {"volume": 30.51, "a": 6.015, "c": 11.805}, "minus_measured": {"volume": 2.51, "a": 0.251, "c": 0.005}, "volume_above_measured_percent": 8.9}, {"method": "PBE", "program": "our DFT code", "values": {"volume": 30.48, "a": 6.013, "c": 11.803}, "minus_measured": {"volume": 2.48, "a": 0.249, "c": 0.003}, "volume_above_measured_percent": 8.9, "vCPU_hours": 0.094, "longest_run": "Our DFT code, PBE single point with band energies (7 atoms, 5×5×5 k-mesh, bands at 97 k-points): 20 s on 4 vCPUs (Intel Xeon)"}, {"method": "PBEsol", "program": "our DFT code", "values": {"volume": 28.18, "a": 5.847, "c": 11.539}, "minus_measured": {"volume": 0.18, "a": 0.083, "c": -0.261}, "volume_above_measured_percent": 0.6, "vCPU_hours": 0.093, "longest_run": "Our DFT code, PBEsol single point with band energies (7 atoms, 128 k-points, bands at 97 k-points): 25 s on 4 vCPUs (Intel Xeon)"}, {"method": "PBEsol", "program": "VASP 6.6.1", "values": {"volume": 28.16, "a": 5.845, "c": 11.538}, "minus_measured": {"volume": 0.16, "a": 0.081, "c": -0.262}, "volume_above_measured_percent": 0.6}, {"method": "revPBE", "program": "our DFT code", "values": {"volume": 32.01, "a": 6.121, "c": 11.958}, "minus_measured": {"volume": 4.01, "a": 0.357, "c": 0.158}, "volume_above_measured_percent": 14.3, "vCPU_hours": 0.091, "longest_run": "Our DFT code, revPBE single point with band energies (7 atoms, 5×5×5 k-mesh, bands at 97 k-points): 21 s on 4 vCPUs (Intel Xeon)"}, {"method": "RPBE", "program": "our DFT code", "values": {"volume": 32.55, "a": 6.158, "c": 12.016}, "minus_measured": {"volume": 4.55, "a": 0.394, "c": 0.216}, "volume_above_measured_percent": 16.2, "vCPU_hours": 0.094, "longest_run": "Our DFT code, RPBE single point with band energies (7 atoms, 5×5×5 k-mesh, bands at 87 k-points): 20 s on 4 vCPUs (Intel Xeon)"}], "GGAs with dispersion forces": [{"method": "BEEF-vdW", "program": "VASP 6.6.1", "values": {"volume": 31.23, "a": 6.074, "c": 11.851}, "minus_measured": {"volume": 3.23, "a": 0.31, "c": 0.051}, "volume_above_measured_percent": 11.5}, {"method": "optB86b-vdW", "program": "VASP 6.6.1", "values": {"volume": 28.85, "a": 5.891, "c": 11.638}, "minus_measured": {"volume": 0.85, "a": 0.127, "c": -0.162}, "volume_above_measured_percent": 3.0}, {"method": "optB88-vdW", "program": "VASP 6.6.1", "values": {"volume": 29.5, "a": 5.936, "c": 11.719}, "minus_measured": {"volume": 1.5, "a": 0.172, "c": -0.081}, "volume_above_measured_percent": 5.3}, {"method": "PBE+D3", "program": "our DFT code", "values": {"volume": 28.44, "a": 5.862, "c": 11.586}, "minus_measured": {"volume": 0.44, "a": 0.098, "c": -0.214}, "volume_above_measured_percent": 1.6, "vCPU_hours": 0.086, "longest_run": "Our DFT code, PBE+D3 single point with band energies (7 atoms, 128 k-points, bands at 97 k-points): 20 s on 4 vCPUs (Intel Xeon)"}, {"method": "rev-vdW-DF2", "program": "VASP 6.6.1", "values": {"volume": 29.0, "a": 5.901, "c": 11.659}, "minus_measured": {"volume": 1.0, "a": 0.137, "c": -0.141}, "volume_above_measured_percent": 3.5}, {"method": "revPBE+D3", "program": "our DFT code", "values": {"volume": 27.87, "a": 5.82, "c": 11.517}, "minus_measured": {"volume": -0.13, "a": 0.056, "c": -0.283}, "volume_above_measured_percent": -0.5, "vCPU_hours": 0.1, "longest_run": "Our DFT code, revPBE+D3 single point with band energies (7 atoms, 128 k-points, bands at 97 k-points): 25 s on 4 vCPUs (Intel Xeon)"}, {"method": "rVV10", "program": "VASP 6.6.1", "values": {"volume": 29.95, "a": 5.964, "c": 11.791}, "minus_measured": {"volume": 1.95, "a": 0.2, "c": -0.009}, "volume_above_measured_percent": 7.0}, {"method": "vdW-DF-cx", "program": "VASP 6.6.1", "values": {"volume": 28.29, "a": 5.852, "c": 11.565}, "minus_measured": {"volume": 0.29, "a": 0.088, "c": -0.235}, "volume_above_measured_percent": 1.0}, {"method": "vdW-DF2", "program": "VASP 6.6.1", "values": {"volume": 32.78, "a": 6.162, "c": 12.089}, "minus_measured": {"volume": 4.78, "a": 0.398, "c": 0.289}, "volume_above_measured_percent": 17.1}, {"method": "vdW-DF3-opt2", "program": "VASP 6.6.1", "values": {"volume": 28.73, "a": 5.881, "c": 11.63}, "minus_measured": {"volume": 0.73, "a": 0.117, "c": -0.17}, "volume_above_measured_percent": 2.6}], "meta-GGAs": [{"method": "LAK", "program": "VASP 6.6.1", "values": {"volume": 31.09, "a": 6.059, "c": 11.853}, "minus_measured": {"volume": 3.09, "a": 0.295, "c": 0.053}, "volume_above_measured_percent": 11.0}, {"method": "MS2", "program": "VASP 6.6.1", "values": {"volume": 29.09, "a": 5.913, "c": 11.645}, "minus_measured": {"volume": 1.09, "a": 0.149, "c": -0.155}, "volume_above_measured_percent": 3.9}, {"method": "revTPSS", "program": "VASP 6.6.1", "values": {"volume": 29.18, "a": 5.931, "c": 11.615}, "minus_measured": {"volume": 1.18, "a": 0.167, "c": -0.185}, "volume_above_measured_percent": 4.2}, {"method": "r²SCAN", "program": "our DFT code", "values": {"volume": 29.42, "a": 5.943, "c": 11.661}, "minus_measured": {"volume": 1.42, "a": 0.179, "c": -0.139}, "volume_above_measured_percent": 5.0, "vCPU_hours": 0.09, "longest_run": "Our DFT code, r²SCAN single point with band energies (7 atoms, 4×4×4 k-mesh, bands at 62 k-points): 23 s on 4 vCPUs (Intel Xeon)"}, {"method": "r²SCAN", "program": "VASP 6.6.1", "values": {"volume": 29.42, "a": 5.944, "c": 11.655}, "minus_measured": {"volume": 1.42, "a": 0.18, "c": -0.145}, "volume_above_measured_percent": 5.1}, {"method": "r²SCAN", "program": "ABINIT 10.8.3", "values": {"volume": 29.42, "a": 5.946, "c": 11.65}, "minus_measured": {"volume": 1.42, "a": 0.182, "c": -0.15}, "volume_above_measured_percent": 5.1}, {"method": "r²SCAN+D3", "program": "our DFT code", "values": {"volume": 28.66, "a": 5.886, "c": 11.581}, "minus_measured": {"volume": 0.66, "a": 0.122, "c": -0.219}, "volume_above_measured_percent": 2.4, "vCPU_hours": 0.082, "longest_run": "Our DFT code, r²SCAN+D3 single point (7 atoms, 4×4×4 k-mesh, spin-polarised): 19 s on 4 vCPUs (Intel Xeon)"}, {"method": "r²SCAN+D4", "program": "our DFT code", "values": {"volume": 28.87, "a": 5.902, "c": 11.603}, "minus_measured": {"volume": 0.87, "a": 0.138, "c": -0.197}, "volume_above_measured_percent": 3.1, "vCPU_hours": 0.084, "longest_run": "Our DFT code, r²SCAN+D4 single point (7 atoms, 4×4×4 k-mesh, spin-polarised): 20 s on 4 vCPUs (Intel Xeon)"}, {"method": "r²SCAN+rVV10", "program": "our DFT code", "values": {"volume": 28.55, "a": 5.877, "c": 11.575}, "minus_measured": {"volume": 0.55, "a": 0.113, "c": -0.225}, "volume_above_measured_percent": 2.0, "vCPU_hours": 0.17, "longest_run": "Our DFT code, r²SCAN+rVV10 single point (7 atoms, 200 k-points): 29 s on 4 vCPUs (Intel Xeon)"}, {"method": "SCAN", "program": "VASP 6.6.1", "values": {"volume": 29.01, "a": 5.903, "c": 11.656}, "minus_measured": {"volume": 1.01, "a": 0.139, "c": -0.144}, "volume_above_measured_percent": 3.6}], "hybrid functionals": [{"method": "B3LYP", "program": "our DFT code", "values": {"volume": 31.73, "a": 6.104, "c": 11.922}, "minus_measured": {"volume": 3.73, "a": 0.34, "c": 0.122}, "volume_above_measured_percent": 13.3, "vCPU_hours": 0.37, "longest_run": "Our DFT code, r²SCAN single point with band energies (7 atoms, 5×5×5 k-mesh, bands at 97 k-points): 59 s on 4 vCPUs (Intel Xeon)"}, {"method": "HSE06", "program": "our DFT code", "values": {"volume": 29.56, "a": 5.952, "c": 11.682}, "minus_measured": {"volume": 1.56, "a": 0.188, "c": -0.118}, "volume_above_measured_percent": 5.6, "vCPU_hours": 0.43, "longest_run": "Our DFT code, r²SCAN single point with band energies (7 atoms, 4×4×4 k-mesh, bands at 62 k-points): 37 s on 4 vCPUs (Intel Xeon)"}, {"method": "HSE06", "program": "VASP 6.6.1", "values": {"volume": 29.67, "a": 5.959, "c": 11.699}, "minus_measured": {"volume": 1.67, "a": 0.195, "c": -0.101}, "volume_above_measured_percent": 6.0}, {"method": "HSE06+D3", "program": "our DFT code", "values": {"volume": 27.47, "a": 5.801, "c": 11.429}, "minus_measured": {"volume": -0.53, "a": 0.037, "c": -0.371}, "volume_above_measured_percent": -1.9, "vCPU_hours": 1.1, "longest_run": "Our DFT code, HSE06+D3 relaxation (7 atoms, 4×4×4 k-mesh, 5 steps): 2.8 min on 16 vCPUs (Intel Xeon)"}, {"method": "HSEsol", "program": "our DFT code", "values": {"volume": 28.19, "a": 5.856, "c": 11.509}, "minus_measured": {"volume": 0.19, "a": 0.092, "c": -0.291}, "volume_above_measured_percent": 0.7, "vCPU_hours": 0.94, "longest_run": "Our DFT code, HSEsol relaxation (7 atoms, 32 k-points, 5 steps): 2.4 min on 16 vCPUs (Intel Xeon)"}, {"method": "PBE0", "program": "our DFT code", "values": {"volume": 29.47, "a": 5.948, "c": 11.663}, "minus_measured": {"volume": 1.47, "a": 0.184, "c": -0.137}, "volume_above_measured_percent": 5.2, "vCPU_hours": 0.47, "longest_run": "Our DFT code, PBE0 single point with band energies (7 atoms, 75 k-points, bands at 1 k-point): 50 s on 16 vCPUs (Intel Xeon)"}, {"method": "r²SCAN0", "program": "our DFT code", "values": {"volume": 29.06, "a": 5.92, "c": 11.611}, "minus_measured": {"volume": 1.06, "a": 0.156, "c": -0.189}, "volume_above_measured_percent": 3.8, "vCPU_hours": 0.81, "longest_run": "Our DFT code, r²SCAN0 single point with band energies (7 atoms, 75 k-points, bands at 1 k-point): 1.9 min on 16 vCPUs (Intel Xeon)"}, {"method": "r²SCANh", "program": "our DFT code", "values": {"volume": 29.27, "a": 5.933, "c": 11.641}, "minus_measured": {"volume": 1.27, "a": 0.169, "c": -0.159}, "volume_above_measured_percent": 4.5, "vCPU_hours": 0.56, "longest_run": "Our DFT code, r²SCANh single point with band energies (7 atoms, 75 k-points, bands at 1 k-point): 64 s on 16 vCPUs (AMD EPYC)"}]}, "without_a_value": [{"methods": ["r²SCAN-L in VASP"], "why": "Our set-up doesn't run it."}, {"methods": ["OFR2 in VASP"], "why": "Our set-up doesn't run it."}]}